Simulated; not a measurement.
{"formula": "Fe3Si", "space_group": "Fm-3m", "property": "cell", "units": {"volume": "Å³ per atom", "a": "Å"}, "notes": ["The measured volume is a single paper's, mostly at room temperature, and other papers' can differ from it by 1 or 2%.", "A calculated cell leaves out zero-point and thermal expansion, unless its method names them.", "The starting structure is a measured one from the Crystallography Open Database, with 4 atoms in the primitive cell.", "Each ground state has the lowest of a few collinear magnetic orders, which needn't be the real crystal's.", "A method without structure_from relaxed the crystal itself. Its time sums all of its runs on this crystal, with any search of magnetic orders. A method with structure_from starts from that ground state, whose runs its time leaves out, and so does one with relaxed_again_from, which then relaxes the crystal by its own method. Runs on elements and free atoms, which many crystals share, are mostly left out too. Machines differ, so like runs' times can differ severalfold. K-points are counted before symmetry."], "measured": [{"quantity": "volume", "value": 11.35, "conditions": "at an unlisted temperature", "source": "Buschow et al., Journal of Magnetism and Magnetic Materials, 1983; COD 9015475"}, {"quantity": "a", "value": 5.662, "conditions": "at an unlisted temperature", "source": "Buschow et al., Journal of Magnetism and Magnetic Materials, 1983; COD 9015475"}], "calculated": {"the local density approximation": [{"method": "LDA", "program": "our DFT code", "values": {"volume": 10.18, "a": 5.461}, "minus_measured": {"volume": -1.17, "a": -0.201}, "volume_above_measured_percent": -10.3, "magnetic_order": "ferromagnetic", "vCPU_hours": 0.44, "longest_run": "Our DFT code, LDA single point (8 atoms, 512 k-points, spin-polarised, light settings): 43 s on 4 vCPUs (Intel Xeon)"}], "GGAs": [{"method": "AM05", "program": "VASP 6.6.1", "values": {"volume": 10.52, "a": 5.522}, "minus_measured": {"volume": -0.83, "a": -0.14}, "volume_above_measured_percent": -7.2, "magnetic_order": "ferromagnetic"}, {"method": "BLYP", "program": "our DFT code", "values": {"volume": 11.46, "a": 5.681}, "minus_measured": {"volume": 0.11, "a": 0.019}, "volume_above_measured_percent": 1.0, "magnetic_order": "ferromagnetic", "vCPU_hours": 0.76, "longest_run": "Our DFT code, BLYP relaxation (16 atoms, 210 k-points, spin-polarised, 7 steps): 70 s on 16 vCPUs (Intel Xeon)"}, {"method": "PBE", "program": "our DFT code", "values": {"volume": 10.99, "a": 5.602}, "minus_measured": {"volume": -0.36, "a": -0.06}, "volume_above_measured_percent": -3.2, "magnetic_order": "ferromagnetic", "vCPU_hours": 0.32, "longest_run": "Our DFT code, PBE single point (8 atoms, 512 k-points, spin-polarised, light settings): 50 s on 4 vCPUs (Intel Xeon)"}, {"method": "PBEsol", "program": "our DFT code", "values": {"volume": 10.56, "a": 5.528}, "minus_measured": {"volume": -0.79, "a": -0.134}, "volume_above_measured_percent": -6.9, "magnetic_order": "ferromagnetic", "vCPU_hours": 0.49, "longest_run": "Our DFT code, PBEsol relaxation (4 atoms, 17×17×17 k-mesh, spin-polarised, 5 steps): 56 s on 4 vCPUs (Intel Xeon)"}, {"method": "revPBE", "program": "our DFT code", "values": {"volume": 11.18, "a": 5.635}, "minus_measured": {"volume": -0.17, "a": -0.027}, "volume_above_measured_percent": -1.4, "magnetic_order": "ferromagnetic", "vCPU_hours": 0.68, "longest_run": "Our DFT code, revPBE relaxation (4 atoms, 17×17×17 k-mesh, spin-polarised, 4 steps): 51 s on 4 vCPUs (Intel Xeon)"}, {"method": "RPBE", "program": "our DFT code", "values": {"volume": 11.26, "a": 5.647}, "minus_measured": {"volume": -0.09, "a": -0.015}, "volume_above_measured_percent": -0.8, "magnetic_order": "ferromagnetic", "vCPU_hours": 0.61, "longest_run": "Our DFT code, RPBE relaxation (16 atoms, 210 k-points, spin-polarised, 7 steps): 47 s on 16 vCPUs (AMD EPYC)"}], "GGAs with dispersion forces": [{"method": "BEEF-vdW", "program": "VASP 6.6.1", "values": {"volume": 11.11, "a": 5.623}, "minus_measured": {"volume": -0.24, "a": -0.039}, "volume_above_measured_percent": -2.1, "magnetic_order": "ferromagnetic"}, {"method": "optB86b-vdW", "program": "VASP 6.6.1", "values": {"volume": 10.79, "a": 5.568}, "minus_measured": {"volume": -0.56, "a": -0.094}, "volume_above_measured_percent": -4.9, "magnetic_order": "ferromagnetic"}, {"method": "optB88-vdW", "program": "VASP 6.6.1", "values": {"volume": 10.96, "a": 5.598}, "minus_measured": {"volume": -0.39, "a": -0.064}, "volume_above_measured_percent": -3.4, "magnetic_order": "ferromagnetic"}, {"method": "PBE+D3", "program": "our DFT code", "values": {"volume": 10.67, "a": 5.547}, "minus_measured": {"volume": -0.68, "a": -0.115}, "volume_above_measured_percent": -6.0, "magnetic_order": "ferromagnetic", "vCPU_hours": 0.4, "longest_run": "Our DFT code, PBE+D3 single point (4 atoms, 9×9×9 k-mesh, spin-polarised, light settings): 43 s on 4 vCPUs (Intel Xeon)"}, {"method": "rev-vdW-DF2", "program": "VASP 6.6.1", "values": {"volume": 10.81, "a": 5.571}, "minus_measured": {"volume": -0.54, "a": -0.091}, "volume_above_measured_percent": -4.8, "magnetic_order": "ferromagnetic"}, {"method": "revPBE+D3", "program": "our DFT code", "values": {"volume": 10.56, "a": 5.529}, "minus_measured": {"volume": -0.79, "a": -0.133}, "volume_above_measured_percent": -6.9, "magnetic_order": "ferromagnetic", "vCPU_hours": 0.39, "longest_run": "Our DFT code, revPBE+D3 single point (8 atoms, 512 k-points, spin-polarised, light settings): 31 s on 4 vCPUs (AMD EPYC)"}, {"method": "rVV10", "program": "VASP 6.6.1", "values": {"volume": 11.07, "a": 5.616}, "minus_measured": {"volume": -0.28, "a": -0.046}, "volume_above_measured_percent": -2.4, "magnetic_order": "ferromagnetic"}, {"method": "vdW-DF-cx", "program": "VASP 6.6.1", "values": {"volume": 10.67, "a": 5.547}, "minus_measured": {"volume": -0.68, "a": -0.115}, "volume_above_measured_percent": -6.0, "magnetic_order": "ferromagnetic"}, {"method": "vdW-DF2", "program": "VASP 6.6.1", "values": {"volume": 11.63, "a": 5.71}, "minus_measured": {"volume": 0.28, "a": 0.048}, "volume_above_measured_percent": 2.6, "magnetic_order": "ferromagnetic"}, {"method": "vdW-DF3-opt2", "program": "VASP 6.6.1", "values": {"volume": 10.77, "a": 5.564}, "minus_measured": {"volume": -0.58, "a": -0.098}, "volume_above_measured_percent": -5.1, "magnetic_order": "ferromagnetic"}], "meta-GGAs": [{"method": "LAK", "program": "VASP 6.6.1", "values": {"volume": 11.95, "a": 5.761}, "minus_measured": {"volume": 0.6, "a": 0.099}, "volume_above_measured_percent": 5.3, "magnetic_order": "ferromagnetic"}, {"method": "MS2", "program": "VASP 6.6.1", "notes": ["In our tests on magnetic metals, MS2's runs in VASP on one structure settled in states up to 0.17 eV per atom apart."], "values": {"volume": 10.67, "a": 5.547}, "minus_measured": {"volume": -0.68, "a": -0.115}, "volume_above_measured_percent": -6.0, "magnetic_order": "antiferromagnetic, undecided"}, {"method": "OFR2", "program": "VASP 6.6.1", "values": {"volume": 10.63, "a": 5.541}, "minus_measured": {"volume": -0.72, "a": -0.121}, "volume_above_measured_percent": -6.3, "magnetic_order": "ferromagnetic"}, {"method": "revTPSS", "program": "VASP 6.6.1", "values": {"volume": 10.57, "a": 5.53}, "minus_measured": {"volume": -0.78, "a": -0.132}, "volume_above_measured_percent": -6.9, "magnetic_order": "ferromagnetic, undecided"}, {"method": "r²SCAN", "program": "our DFT code", "values": {"volume": 11.1, "a": 5.621}, "minus_measured": {"volume": -0.25, "a": -0.041}, "volume_above_measured_percent": -2.1, "magnetic_order": "ferromagnetic", "vCPU_hours": 2.5, "longest_run": "Our DFT code, r²SCAN relaxation (16 atoms, 210 k-points, spin-polarised, 7 steps): 2.5 min on 16 vCPUs (Intel Xeon)"}, {"method": "r²SCAN", "program": "VASP 6.6.1", "values": {"volume": 11.07, "a": 5.617}, "minus_measured": {"volume": -0.28, "a": -0.045}, "volume_above_measured_percent": -2.4, "magnetic_order": "ferromagnetic"}, {"method": "r²SCAN+D3", "program": "our DFT code", "values": {"volume": 10.94, "a": 5.593}, "minus_measured": {"volume": -0.41, "a": -0.069}, "volume_above_measured_percent": -3.6, "magnetic_order": "ferromagnetic", "vCPU_hours": 1.8, "longest_run": "Our DFT code, r²SCAN+D3 relaxation (16 atoms, 210 k-points, spin-polarised, 10 steps): 2.4 min on 16 vCPUs (AMD EPYC)"}, {"method": "r²SCAN+D4", "program": "our DFT code", "values": {"volume": 11.0, "a": 5.604}, "minus_measured": {"volume": -0.35, "a": -0.058}, "volume_above_measured_percent": -3.1, "magnetic_order": "ferromagnetic", "vCPU_hours": 1.7, "longest_run": "Our DFT code, r²SCAN+D4 single point (8 atoms, 512 k-points, spin-polarised, light settings): 2.5 min on 4 vCPUs (AMD EPYC)"}, {"method": "r²SCAN+rVV10", "program": "our DFT code", "values": {"volume": 11.0, "a": 5.605}, "minus_measured": {"volume": -0.35, "a": -0.057}, "volume_above_measured_percent": -3.0, "magnetic_order": "ferromagnetic", "vCPU_hours": 2.2, "longest_run": "Our DFT code, r²SCAN+rVV10 relaxation (16 atoms, 210 k-points, spin-polarised, 8 steps): 2.6 min on 16 vCPUs (Intel Xeon)"}], "hybrid functionals": [{"method": "B3LYP", "program": "our DFT code", "values": {"volume": 12.47}, "minus_measured": {"volume": 1.12}, "volume_above_measured_percent": 9.9, "magnetic_order": "ferrimagnetic", "vCPU_hours": 13, "longest_run": "Our DFT code, B3LYP relaxation (8 atoms, 256 k-points, spin-polarised, 7 steps): 16 min on 16 vCPUs (AMD EPYC)"}, {"method": "HSE06", "program": "our DFT code", "values": {"volume": 12.26}, "minus_measured": {"volume": 0.91}, "volume_above_measured_percent": 8.1, "magnetic_order": "antiferromagnetic", "vCPU_hours": 8.5, "longest_run": "Our DFT code, HSE06 relaxation (8 atoms, 256 k-points, spin-polarised, 6 steps): 9.3 min on 16 vCPUs (AMD EPYC)"}, {"method": "HSE06+D3", "program": "our DFT code", "values": {"volume": 11.61}, "minus_measured": {"volume": 0.26}, "volume_above_measured_percent": 2.4, "magnetic_order": "antiferromagnetic, undecided", "vCPU_hours": 6.3, "longest_run": "Our DFT code, HSE06+D3 relaxation (8 atoms, 256 k-points, spin-polarised, 5 steps): 5.8 min on 16 vCPUs (AMD EPYC)"}, {"method": "HSEsol", "program": "our DFT code", "values": {"volume": 11.45, "a": 5.679}, "minus_measured": {"volume": 0.1, "a": 0.017}, "volume_above_measured_percent": 0.9, "magnetic_order": "ferromagnetic, undecided", "vCPU_hours": 5.8, "longest_run": "Our DFT code, HSEsol relaxation (8 atoms, 256 k-points, spin-polarised, 5 steps): 14 min on 16 vCPUs (AMD EPYC)"}, {"method": "PBE0", "program": "our DFT code", "values": {"volume": 12.18}, "minus_measured": {"volume": 0.83}, "volume_above_measured_percent": 7.3, "magnetic_order": "ferrimagnetic", "vCPU_hours": 13, "longest_run": "Our DFT code, PBE0 relaxation (8 atoms, 256 k-points, spin-polarised, 6 steps): 21 min on 16 vCPUs (AMD EPYC)"}, {"method": "r²SCAN0", "program": "our DFT code", "values": {"volume": 12.39}, "minus_measured": {"volume": 1.04}, "volume_above_measured_percent": 9.2, "magnetic_order": "antiferromagnetic", "vCPU_hours": 16, "longest_run": "Our DFT code, r²SCAN0 relaxation (8 atoms, 256 k-points, spin-polarised, 8 steps): 22 min on 16 vCPUs (Intel Xeon)"}, {"method": "r²SCANh", "program": "our DFT code", "values": {"volume": 11.28, "a": 5.65}, "minus_measured": {"volume": -0.07, "a": -0.012}, "volume_above_measured_percent": -0.6, "magnetic_order": "ferromagnetic", "vCPU_hours": 5.2, "longest_run": "Our DFT code, r²SCANh relaxation (8 atoms, 256 k-points, spin-polarised, 5 steps): 8.9 min on 16 vCPUs (AMD EPYC)"}]}, "without_a_value": [{"methods": ["PBE+U in our DFT code"], "why": "Our set-up doesn't run it: PBE+U's Hubbard U and elements' energies were fitted to oxides, and don't hold in an alloy."}, {"methods": ["SCAN in VASP"], "why": "Our set-up doesn't run it."}], "notes_on_the_results": {"notes_on_several_methods": [{"methods": ["B3LYP", "HSE06", "HSE06+D3", "PBE0", "r²SCAN0"], "note": "Its relaxed structure has space group R-3m."}]}}